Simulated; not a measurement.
{"formula": "KMnF3", "space_group": "Pm-3m", "property": "sound and Debye temperature", "units": {"Debye temperature": "K"}, "notes": ["The starting structure is a measured one from the Crystallography Open Database, with 5 atoms in the primitive cell.", "Each ground state has the lowest of a few collinear magnetic orders, which needn't be the real crystal's.", "A method without structure_from relaxed the crystal itself. Its time sums all of its runs on this crystal, with any search of magnetic orders. A method with structure_from starts from that ground state, whose runs its time leaves out, and so does one with relaxed_again_from, which then relaxes the crystal by its own method. Runs on elements and free atoms, which many crystals share, are mostly left out too. Machines differ, so like runs' times can differ severalfold. K-points are counted before symmetry."], "measured": [{"quantity": "Debye temperature", "value": 418, "conditions": "from room-temperature elastic constants, on a single crystal", "source": "assessed by Jones, thesis, 1976"}], "calculated": {"hybrid functionals": [{"method": "B3LYP, from the polycrystal's moduli", "program": "dft", "structure_from": "B3LYP", "calculation": "small strains in a hybrid", "magnetic_order_of_its_ground_state": "antiferromagnetic", "caution": "Some of these results are doubtful; see the notes after them.", "values": {"Debye temperature": 399}, "minus_measured": {"Debye temperature": -19}, "vCPU_hours": 0.16, "longest_run": "B3LYP relaxation in a fixed cell for the elastic constants (10 atoms, 3×3×3 k-mesh, spin-polarised, 1 step): 13 s on 16 vCPUs (AMD EPYC)", "notes_on_the_results": {"notes": ["The DFT code strained the relaxed crystal in B3LYP. Its stresses aren't corrected for its coarse k-mesh, since r²SCAN may not hold this insulator's state."]}}, {"method": "HSE06+D3, from the polycrystal's moduli", "program": "dft", "structure_from": "HSE06+D3", "calculation": "small strains in HSE06", "magnetic_order_of_its_ground_state": "antiferromagnetic", "notes": ["The DFT code strained the relaxed crystal in HSE06+D3. Its stresses aren't corrected for its coarse k-mesh, since r²SCAN may not hold this insulator's state."], "values": {"Debye temperature": 415}, "minus_measured": {"Debye temperature": -3}, "vCPU_hours": 0.14, "longest_run": "HSE06+D3 relaxation in a fixed cell for the elastic constants (10 atoms, 3×3×3 k-mesh, spin-polarised, 1 step): 12 s on 16 vCPUs (AMD EPYC)"}, {"method": "HSE06, from the polycrystal's moduli", "program": "dft", "structure_from": "HSE06", "calculation": "small strains in HSE06", "magnetic_order_of_its_ground_state": "antiferromagnetic", "notes": ["The DFT code strained the relaxed crystal in HSE06. Its stresses aren't corrected for its coarse k-mesh, since r²SCAN may not hold this insulator's state."], "values": {"Debye temperature": 407}, "minus_measured": {"Debye temperature": -11}, "vCPU_hours": 0.14, "longest_run": "HSE06 relaxation in a fixed cell for the elastic constants (10 atoms, 3×3×3 k-mesh, spin-polarised, 1 step): 16 s on 16 vCPUs (Intel Xeon)"}, {"method": "HSEsol, from the polycrystal's moduli", "program": "dft", "structure_from": "HSEsol", "calculation": "small strains in a hybrid", "magnetic_order_of_its_ground_state": "antiferromagnetic", "caution": "Some of these results are doubtful; see the notes after them.", "values": {"Debye temperature": 415}, "minus_measured": {"Debye temperature": -3}, "vCPU_hours": 0.32, "longest_run": "HSEsol relaxation in a fixed cell for the elastic constants (10 atoms, 3×3×3 k-mesh, spin-polarised, 1 step): 28 s on 16 vCPUs (Intel Xeon)", "notes_on_the_results": {"notes": ["The DFT code strained the relaxed crystal in HSEsol. Its stresses aren't corrected for its coarse k-mesh, since r²SCAN may not hold this insulator's state."]}}, {"method": "PBE0, from the polycrystal's moduli", "program": "dft", "structure_from": "PBE0", "calculation": "small strains in a hybrid", "magnetic_order_of_its_ground_state": "antiferromagnetic", "notes": ["The DFT code strained the relaxed crystal in PBE0. Its stresses aren't corrected for its coarse k-mesh, since r²SCAN may not hold this insulator's state."], "values": {"Debye temperature": 406}, "minus_measured": {"Debye temperature": -12}, "vCPU_hours": 0.1, "longest_run": "PBE0 relaxation in a fixed cell for the elastic constants (10 atoms, 3×3×3 k-mesh, spin-polarised, 1 step): 8 s on 16 vCPUs (AMD EPYC)"}, {"method": "r²SCAN0, from the polycrystal's moduli", "program": "dft", "structure_from": "r²SCAN0", "calculation": "small strains in a hybrid", "magnetic_order_of_its_ground_state": "antiferromagnetic", "caution": "Some of these results are doubtful; see the notes after them.", "values": {"Debye temperature": 426}, "minus_measured": {"Debye temperature": 8}, "vCPU_hours": 0.15, "longest_run": "r²SCAN0 relaxation in a fixed cell for the elastic constants (10 atoms, 3×3×3 k-mesh, spin-polarised, 1 step): 15 s on 16 vCPUs (Intel Xeon)", "notes_on_the_results": {"notes": ["The DFT code strained the relaxed crystal in r²SCAN0. Its stresses aren't corrected for its coarse k-mesh, since r²SCAN may not hold this insulator's state."]}}, {"method": "r²SCANh, from the polycrystal's moduli", "program": "dft", "structure_from": "r²SCANh", "calculation": "small strains in a hybrid", "magnetic_order_of_its_ground_state": "antiferromagnetic", "notes": ["The DFT code strained the relaxed crystal in r²SCANh. Its stresses aren't corrected for its coarse k-mesh, since r²SCAN may not hold this insulator's state."], "values": {"Debye temperature": 418}, "minus_measured": {"Debye temperature": 0}, "vCPU_hours": 0.13, "longest_run": "r²SCANh relaxation in a fixed cell for the elastic constants (10 atoms, 3×3×3 k-mesh, spin-polarised, 1 step): 12 s on 16 vCPUs (AMD EPYC)"}]}}